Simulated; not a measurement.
{"formula": "RbH", "space_group": "Fm-3m", "property": "cell", "units": {"volume": "Å³ per atom", "a": "Å"}, "notes": ["The measured volume is a single paper's, mostly at room temperature, and other papers' can differ from it by 1 or 2%.", "A calculated cell leaves out zero-point and thermal expansion, unless its method names them.", "The starting structure is a measured one, of the deuterated compound, from the Crystallography Open Database, with 2 atoms in the primitive cell.", "A method without structure_from relaxed the crystal itself. Its time sums all of its runs on this crystal, with any search of magnetic orders. A method with structure_from starts from that ground state, whose runs its time leaves out, and so does one with relaxed_again_from, which then relaxes the crystal by its own method. Runs on elements and free atoms, which many crystals share, are mostly left out too. Machines differ, so like runs' times can differ severalfold. K-points are counted before symmetry."], "measured": [{"quantity": "volume", "value": 27.35, "conditions": "at 298 K, of the deuterated compound", "source": "Fahlquist et al., Journal of the American Chemical Society, 2011; COD 4106785"}, {"quantity": "a", "value": 6.026, "conditions": "at 298 K, of the deuterated compound", "source": "Fahlquist et al., Journal of the American Chemical Society, 2011; COD 4106785"}], "calculated": {"learned potentials": [{"method": "MACE-MPA-0 (a learned potential that was trained on PBE), at its own relaxed structure and not DFT's", "program": "UPET 0.3.1; MACE 0.3.16; ASE 3.30", "calculation": "a look by learned potentials", "values": {"volume": 26.85}, "minus_measured": {"volume": -0.5}, "vCPU_hours": 0.26, "longest_run": "The learned potentials MACE-MPA-0, PET-MAD, PET-OMat and PET-OMATPES, relaxation in each (11 atoms): 36 s on 4 vCPUs (AMD EPYC)", "time_is_shared_with": ["PET-MAD", "PET-OMATPES", "PET-OMat"]}, {"method": "PET-MAD (a learned potential that was trained on r²SCAN), at its own relaxed structure and not DFT's", "program": "UPET 0.3.1; MACE 0.3.16; ASE 3.30", "calculation": "a look by learned potentials", "values": {"volume": 26.69}, "minus_measured": {"volume": -0.66}, "vCPU_hours": 0.26, "longest_run": "The learned potentials MACE-MPA-0, PET-MAD, PET-OMat and PET-OMATPES, relaxation in each (11 atoms): 36 s on 4 vCPUs (AMD EPYC)", "time_is_shared_with": ["PET-OMATPES", "PET-OMat", "MACE-MPA-0"]}, {"method": "PET-OMat (a learned potential that was trained on PBE), at its own relaxed structure and not DFT's", "program": "UPET 0.3.1; MACE 0.3.16; ASE 3.30", "calculation": "a look by learned potentials", "values": {"volume": 27.69}, "minus_measured": {"volume": 0.34}, "vCPU_hours": 0.26, "longest_run": "The learned potentials MACE-MPA-0, PET-MAD, PET-OMat and PET-OMATPES, relaxation in each (11 atoms): 36 s on 4 vCPUs (AMD EPYC)", "time_is_shared_with": ["PET-MAD", "PET-OMATPES", "MACE-MPA-0"]}, {"method": "PET-OMATPES (a learned potential that was trained on r²SCAN), at its own relaxed structure and not DFT's", "program": "UPET 0.3.1; MACE 0.3.16; ASE 3.30", "calculation": "a look by learned potentials", "values": {"volume": 27.02}, "minus_measured": {"volume": -0.33}, "vCPU_hours": 0.26, "longest_run": "The learned potentials MACE-MPA-0, PET-MAD, PET-OMat and PET-OMATPES, relaxation in each (11 atoms): 36 s on 4 vCPUs (AMD EPYC)", "time_is_shared_with": ["PET-MAD", "PET-OMat", "MACE-MPA-0"]}], "the local density approximation": [{"method": "LDA", "program": "our DFT code", "values": {"volume": 24.22, "a": 5.787}, "minus_measured": {"volume": -3.13, "a": -0.239}, "volume_above_measured_percent": -11.4, "vCPU_hours": 0.017, "longest_run": "Our DFT code, LDA single point (2 atoms, 6×6×6 k-mesh, spin-polarised): 3 s on 4 vCPUs (Intel Xeon)"}], "GGAs": [{"method": "AM05", "program": "VASP 6.6.1", "values": {"volume": 27.44, "a": 6.032}, "minus_measured": {"volume": 0.09, "a": 0.006}, "volume_above_measured_percent": 0.3}, {"method": "BLYP", "program": "our DFT code", "values": {"volume": 28.94, "a": 6.14}, "minus_measured": {"volume": 1.59, "a": 0.114}, "volume_above_measured_percent": 5.8, "vCPU_hours": 0.019, "longest_run": "Our DFT code, BLYP single point (2 atoms, 6×6×6 k-mesh, spin-polarised): 4 s on 4 vCPUs (Intel Xeon)"}, {"method": "PBE", "program": "VASP 6.6.1", "values": {"volume": 27.7, "a": 6.051}, "minus_measured": {"volume": 0.35, "a": 0.025}, "volume_above_measured_percent": 1.3}, {"method": "PBE", "program": "our DFT code", "values": {"volume": 27.69, "a": 6.051}, "minus_measured": {"volume": 0.34, "a": 0.025}, "volume_above_measured_percent": 1.2, "vCPU_hours": 0.019, "longest_run": "Our DFT code, PBE single point (2 atoms, 6×6×6 k-mesh, spin-polarised): 4 s on 4 vCPUs (Intel Xeon)"}, {"method": "PBEsol", "program": "our DFT code", "values": {"volume": 26.02, "a": 5.927}, "minus_measured": {"volume": -1.33, "a": -0.099}, "volume_above_measured_percent": -4.9, "vCPU_hours": 0.019, "longest_run": "Our DFT code, PBEsol single point (2 atoms, 6×6×6 k-mesh, spin-polarised): 4 s on 4 vCPUs (Intel Xeon)"}, {"method": "PBEsol", "program": "VASP 6.6.1", "values": {"volume": 26.05, "a": 5.929}, "minus_measured": {"volume": -1.3, "a": -0.097}, "volume_above_measured_percent": -4.8}, {"method": "revPBE", "program": "our DFT code", "values": {"volume": 29.71, "a": 6.194}, "minus_measured": {"volume": 2.36, "a": 0.168}, "volume_above_measured_percent": 8.6, "vCPU_hours": 0.02, "longest_run": "Our DFT code, revPBE single point (2 atoms, 6×6×6 k-mesh, spin-polarised): 4 s on 4 vCPUs (Intel Xeon)"}, {"method": "RPBE", "program": "our DFT code", "values": {"volume": 30.21, "a": 6.229}, "minus_measured": {"volume": 2.86, "a": 0.203}, "volume_above_measured_percent": 10.4, "vCPU_hours": 0.018, "longest_run": "Our DFT code, RPBE single point (2 atoms, 6×6×6 k-mesh, spin-polarised): 4 s on 4 vCPUs (Intel Xeon)"}], "GGAs with dispersion forces": [{"method": "BEEF-vdW", "program": "VASP 6.6.1", "values": {"volume": 28.75, "a": 6.127}, "minus_measured": {"volume": 1.4, "a": 0.101}, "volume_above_measured_percent": 5.1}, {"method": "optB86b-vdW", "program": "VASP 6.6.1", "values": {"volume": 26.27, "a": 5.946}, "minus_measured": {"volume": -1.08, "a": -0.08}, "volume_above_measured_percent": -4.0}, {"method": "optB88-vdW", "program": "VASP 6.6.1", "values": {"volume": 26.15, "a": 5.936}, "minus_measured": {"volume": -1.2, "a": -0.09}, "volume_above_measured_percent": -4.4}, {"method": "PBE+D3", "program": "our DFT code", "values": {"volume": 26.17, "a": 5.938}, "minus_measured": {"volume": -1.18, "a": -0.088}, "volume_above_measured_percent": -4.3, "vCPU_hours": 0.021, "longest_run": "Our DFT code, PBE+D3 single point (2 atoms, 6×6×6 k-mesh, spin-polarised): 4 s on 4 vCPUs (Intel Xeon)"}, {"method": "rev-vdW-DF2", "program": "VASP 6.6.1", "values": {"volume": 26.49, "a": 5.962}, "minus_measured": {"volume": -0.86, "a": -0.064}, "volume_above_measured_percent": -3.1}, {"method": "revPBE+D3", "program": "our DFT code", "values": {"volume": 26.86, "a": 5.99}, "minus_measured": {"volume": -0.49, "a": -0.036}, "volume_above_measured_percent": -1.8, "vCPU_hours": 0.021, "longest_run": "Our DFT code, revPBE+D3 single point (2 atoms, 6×6×6 k-mesh, spin-polarised): 4 s on 4 vCPUs (Intel Xeon)"}, {"method": "rVV10", "program": "VASP 6.6.1", "values": {"volume": 26.05, "a": 5.929}, "minus_measured": {"volume": -1.3, "a": -0.097}, "volume_above_measured_percent": -4.8}, {"method": "vdW-DF-cx", "program": "VASP 6.6.1", "values": {"volume": 26.64, "a": 5.973}, "minus_measured": {"volume": -0.71, "a": -0.053}, "volume_above_measured_percent": -2.6}, {"method": "vdW-DF2", "program": "VASP 6.6.1", "values": {"volume": 27.47, "a": 6.035}, "minus_measured": {"volume": 0.12, "a": 0.009}, "volume_above_measured_percent": 0.4}, {"method": "vdW-DF3-opt2", "program": "VASP 6.6.1", "values": {"volume": 26.07, "a": 5.93}, "minus_measured": {"volume": -1.28, "a": -0.096}, "volume_above_measured_percent": -4.7}], "meta-GGAs": [{"method": "LAK", "program": "VASP 6.6.1", "values": {"volume": 26.39, "a": 5.954}, "minus_measured": {"volume": -0.96, "a": -0.072}, "volume_above_measured_percent": -3.5}, {"method": "MS2", "program": "VASP 6.6.1", "values": {"volume": 26.63, "a": 5.973}, "minus_measured": {"volume": -0.72, "a": -0.053}, "volume_above_measured_percent": -2.6}, {"method": "revTPSS", "program": "VASP 6.6.1", "values": {"volume": 27.19, "a": 6.014}, "minus_measured": {"volume": -0.16, "a": -0.012}, "volume_above_measured_percent": -0.6}, {"method": "r²SCAN", "program": "our DFT code", "values": {"volume": 27.06, "a": 6.005}, "minus_measured": {"volume": -0.29, "a": -0.021}, "volume_above_measured_percent": -1.1, "vCPU_hours": 0.021, "longest_run": "Our DFT code, r²SCAN relaxation (2 atoms, 9×9×9 k-mesh, 2 steps): 9 s on 4 vCPUs (AMD EPYC 7R43)"}, {"method": "r²SCAN", "program": "VASP 6.6.1", "values": {"volume": 27.1, "a": 6.008}, "minus_measured": {"volume": -0.25, "a": -0.018}, "volume_above_measured_percent": -0.9}, {"method": "r²SCAN", "program": "ABINIT 10.8.3", "values": {"volume": 27.3, "a": 6.022}, "minus_measured": {"volume": -0.05, "a": -0.004}, "volume_above_measured_percent": -0.2}, {"method": "r²SCAN+D3", "program": "our DFT code", "values": {"volume": 26.31, "a": 5.949}, "minus_measured": {"volume": -1.04, "a": -0.077}, "volume_above_measured_percent": -3.8, "vCPU_hours": 0.02, "longest_run": "Our DFT code, r²SCAN+D3 single point (2 atoms, 6×6×6 k-mesh, spin-polarised): 4 s on 4 vCPUs (Intel Xeon)"}, {"method": "r²SCAN+D4", "program": "our DFT code", "values": {"volume": 26.43, "a": 5.957}, "minus_measured": {"volume": -0.92, "a": -0.069}, "volume_above_measured_percent": -3.4, "vCPU_hours": 0.019, "longest_run": "Our DFT code, r²SCAN+D4 single point (2 atoms, 6×6×6 k-mesh, spin-polarised): 4 s on 4 vCPUs (Intel Xeon)"}, {"method": "r²SCAN+rVV10", "program": "our DFT code", "values": {"volume": 26.3, "a": 5.948}, "minus_measured": {"volume": -1.05, "a": -0.078}, "volume_above_measured_percent": -3.9, "vCPU_hours": 0.022, "longest_run": "Our DFT code, r²SCAN+rVV10 single point (2 atoms, 6×6×6 k-mesh, spin-polarised): 5 s on 4 vCPUs (Intel Xeon)"}], "hybrid functionals": [{"method": "B3LYP", "program": "our DFT code", "values": {"volume": 28.18, "a": 6.086}, "minus_measured": {"volume": 0.83, "a": 0.06}, "volume_above_measured_percent": 3.0, "vCPU_hours": 0.064, "longest_run": "Our DFT code, r²SCAN relaxation (2 atoms, 9×9×9 k-mesh, 2 steps): 9 s on 4 vCPUs (AMD EPYC 7R43)"}, {"method": "HSE06", "program": "our DFT code", "values": {"volume": 27.27, "a": 6.02}, "minus_measured": {"volume": -0.08, "a": -0.006}, "volume_above_measured_percent": -0.3, "vCPU_hours": 0.073, "longest_run": "Our DFT code, r²SCAN relaxation (2 atoms, 9×9×9 k-mesh, 2 steps): 9 s on 4 vCPUs (AMD EPYC 7R43)"}, {"method": "HSE06", "program": "VASP 6.6.1", "values": {"volume": 27.13, "a": 6.009}, "minus_measured": {"volume": -0.22, "a": -0.017}, "volume_above_measured_percent": -0.8}, {"method": "HSE06+D3", "program": "our DFT code", "values": {"volume": 24.94, "a": 5.843}, "minus_measured": {"volume": -2.41, "a": -0.183}, "volume_above_measured_percent": -8.8, "vCPU_hours": 0.079, "longest_run": "Our DFT code, HSE06+D3 relaxation (2 atoms, 4×4×4 k-mesh, 5 steps): 7 s on 16 vCPUs (Intel Xeon)"}, {"method": "HSEsol", "program": "our DFT code", "values": {"volume": 26.03, "a": 5.927}, "minus_measured": {"volume": -1.32, "a": -0.099}, "volume_above_measured_percent": -4.8, "vCPU_hours": 0.057, "longest_run": "Our DFT code, r²SCAN relaxation (2 atoms, 9×9×9 k-mesh, 2 steps): 9 s on 4 vCPUs (AMD EPYC 7R43)"}, {"method": "PBE0", "program": "our DFT code", "values": {"volume": 27.23, "a": 6.017}, "minus_measured": {"volume": -0.12, "a": -0.009}, "volume_above_measured_percent": -0.4, "vCPU_hours": 0.074, "longest_run": "Our DFT code, r²SCAN relaxation (2 atoms, 9×9×9 k-mesh, 2 steps): 9 s on 4 vCPUs (AMD EPYC 7R43)"}, {"method": "r²SCAN0", "program": "our DFT code", "values": {"volume": 26.89, "a": 5.992}, "minus_measured": {"volume": -0.46, "a": -0.034}, "volume_above_measured_percent": -1.7, "vCPU_hours": 0.078, "longest_run": "Our DFT code, r²SCAN relaxation (2 atoms, 9×9×9 k-mesh, 2 steps): 9 s on 4 vCPUs (AMD EPYC 7R43)"}, {"method": "r²SCANh", "program": "our DFT code", "values": {"volume": 27.05, "a": 6.004}, "minus_measured": {"volume": -0.3, "a": -0.022}, "volume_above_measured_percent": -1.1, "vCPU_hours": 0.064, "longest_run": "Our DFT code, r²SCAN relaxation (2 atoms, 9×9×9 k-mesh, 2 steps): 9 s on 4 vCPUs (AMD EPYC 7R43)"}]}, "without_a_value": [{"methods": ["SCAN in VASP"], "why": "Our set-up doesn't run it."}, {"methods": ["r²SCAN-L in VASP"], "why": "Our set-up doesn't run it."}, {"methods": ["OFR2 in VASP"], "why": "Our set-up doesn't run it."}]}